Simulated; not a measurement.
{"formula": "K2SO4", "space_group": "Pnma", "property": "heat capacity and entropy", "units": {"heat capacity": "J/(K·mol of atoms)", "standard entropy": "J/(K·mol of atoms)"}, "notes": ["A measured heat capacity is at constant pressure, and so tends to lie above one at constant volume. It also includes any share of the spins and of the conduction electrons.", "A measured entropy includes any share of the spins and of the conduction electrons, and what expansion adds, which a value at a fixed volume leaves out.", "The starting structure is a measured one from the Crystallography Open Database, with 28 atoms in the primitive cell.", "A method without structure_from relaxed the crystal itself. Its time sums all of its runs on this crystal, with any search of magnetic orders. A method with structure_from starts from that ground state, whose runs its time leaves out, and so does one with relaxed_again_from, which then relaxes the crystal by its own method. Runs on elements and free atoms, which many crystals share, are mostly left out too. Machines differ, so like runs' times can differ severalfold. K-points are counted before symmetry."], "measured": [{"quantity": "heat capacity", "value": 18.79, "conditions": "at 298 K", "source": "quoted by the CRC Handbook of Chemistry and Physics, 2000"}, {"quantity": "standard entropy", "value": 25.09, "conditions": "at 298.15 K", "source": "assessed by Robie and Hemingway, U.S. Geological Survey Bulletin 2131, 1995"}], "calculated": {"learned potentials": [{"method": "PET-MAD", "program": "the learned potential PET-MAD", "relaxed_again_from": "r²SCAN", "calculation": "harmonic phonons in a learned potential", "qualified_as": {"heat capacity": "harmonic, at constant volume, on a structure that the potential relaxed and DFT didn't, at 298 K", "standard entropy": "harmonic, on a structure that the potential relaxed and DFT didn't, at 298 K"}, "values": {"heat capacity": 18.1, "standard entropy": 25.0}, "minus_measured": {"heat capacity": -0.7, "standard entropy": -0.1}, "vCPU_hours": 0.1, "longest_run": "phonopy, phonon spectrum and thermal properties from given force constants (28 atoms): 2 s on 4 vCPUs (AMD EPYC)"}, {"method": "PET-OMAD", "program": "the learned potential PET-OMAD", "relaxed_again_from": "r²SCAN", "calculation": "harmonic phonons in a learned potential", "qualified_as": {"heat capacity": "harmonic, at constant volume, on a structure that the potential relaxed and DFT didn't, at 298 K", "standard entropy": "harmonic, on a structure that the potential relaxed and DFT didn't, at 298 K"}, "values": {"heat capacity": 18.3, "standard entropy": 26.5}, "minus_measured": {"heat capacity": -0.5, "standard entropy": 1.4}, "vCPU_hours": 0.074, "longest_run": "phonopy, phonon spectrum and thermal properties from given force constants (28 atoms): 2 s on 4 vCPUs (AMD EPYC)"}, {"method": "PET-OMat", "program": "the learned potential PET-OMat", "relaxed_again_from": "r²SCAN", "calculation": "harmonic phonons in a learned potential", "qualified_as": {"heat capacity": "harmonic, at constant volume, on a structure that the potential relaxed and DFT didn't, at 298 K", "standard entropy": "harmonic, on a structure that the potential relaxed and DFT didn't, at 298 K"}, "values": {"heat capacity": 18.4, "standard entropy": 27.1}, "minus_measured": {"heat capacity": -0.4, "standard entropy": 2.0}, "vCPU_hours": 0.083, "longest_run": "phonopy, phonon spectrum and thermal properties from given force constants (28 atoms): 2 s on 4 vCPUs (AMD EPYC)"}], "GGAs": [{"method": "PBEsol", "program": "dft", "relaxed_again_from": "r²SCAN", "calculation": "harmonic phonons", "qualified_as": {"heat capacity": "harmonic, at constant volume, at 298 K, on the crystal relaxed again in that", "standard entropy": "harmonic, at 298 K, on the crystal relaxed again in that"}, "values": {"heat capacity": 18.2, "standard entropy": 26.2}, "minus_measured": {"heat capacity": -0.6, "standard entropy": 1.1}, "vCPU_hours": 7.0, "longest_run": "PBEsol relaxation (28 atoms, 24 k-points, 6 steps): 1.9 min on 4 vCPUs (Intel Xeon)"}], "meta-GGAs": [{"method": "r²SCAN", "program": "dft", "structure_from": "r²SCAN", "calculation": "harmonic phonons", "qualified_as": {"heat capacity": "harmonic, at constant volume, at 298 K", "standard entropy": "harmonic, at 298 K"}, "values": {"heat capacity": 18.0, "standard entropy": 24.8}, "minus_measured": {"heat capacity": -0.8, "standard entropy": -0.3}, "vCPU_hours": 12, "longest_run": "r²SCAN DFPT permittivity and Born charges with their ground state (28 atoms, 24 k-points): 80 s on 16 vCPUs (AMD EPYC)"}]}}